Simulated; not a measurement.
{"formula": "Fe2SiO4", "space_group": "Pnma", "property": "cell", "units": {"volume": "Å³ per atom", "a": "Å", "b": "Å", "c": "Å"}, "notes": ["The measured volume is a single paper's, mostly at room temperature, and other papers' can differ from it by 1 or 2%.", "A calculated cell leaves out zero-point and thermal expansion, unless its method names them.", "The starting structure is a measured one from the Crystallography Open Database, with 28 atoms in the primitive cell.", "The ground states with a U are in r²SCAN+U (U = 2.5 eV on Fe) and PBE+U (U = 3.5 eV on Fe).", "Each ground state has the lowest of a few collinear magnetic orders, which needn't be the real crystal's.", "A method without structure_from relaxed the crystal itself. Its time sums all of its runs on this crystal, with any search of magnetic orders. A method with structure_from starts from that ground state, whose runs its time leaves out, and so does one with relaxed_again_from, which then relaxes the crystal by its own method. Runs on elements and free atoms, which many crystals share, are mostly left out too. Machines differ, so like runs' times can differ severalfold. K-points are counted before symmetry."], "notes_on_several_methods": [{"methods": ["LDA", "AM05", "BLYP", "PBE", "PBEsol", "BEEF-vdW", "optB86b-vdW", "optB88-vdW", "PBE+D3", "rev-vdW-DF2", "revPBE+D3", "rVV10", "vdW-DF-cx", "vdW-DF2", "vdW-DF3-opt2"], "note": "The ground state's runs didn't search the filling of the open d or f shell, so a state of lower energy, perhaps with a gap, may have been missed."}], "caution": "Some of these results are doubtful; see the notes after them.", "measured": [{"quantity": "volume", "value": 10.97, "conditions": "at 293 K", "source": "Smyth, American Mineralogist 60, 1092, 1975; COD 9000469"}, {"quantity": "a", "value": 10.471, "conditions": "at 293 K", "source": "Smyth, American Mineralogist 60, 1092, 1975; COD 9000469"}, {"quantity": "b", "value": 6.086, "conditions": "at 293 K", "source": "Smyth, American Mineralogist 60, 1092, 1975; COD 9000469"}, {"quantity": "c", "value": 4.818, "conditions": "at 293 K", "source": "Smyth, American Mineralogist 60, 1092, 1975; COD 9000469"}], "calculated": {"the local density approximation": [{"method": "LDA", "program": "our DFT code", "values": {"volume": 9.86, "a": 9.743, "b": 5.7, "c": 4.97}, "minus_measured": {"volume": -1.11, "a": -0.728, "b": -0.386, "c": 0.152}, "volume_above_measured_percent": -10.1, "magnetic_order": "antiferromagnetic", "vCPU_hours": 10, "longest_run": "Our DFT code, LDA relaxation (28 atoms, 144 k-points, spin-polarised, 13 steps): 5.0 min on 16 vCPUs (AMD EPYC)"}], "GGAs": [{"method": "AM05", "program": "VASP 6.6.1", "values": {"volume": 10.35, "a": 9.946, "b": 5.815, "c": 5.011}, "minus_measured": {"volume": -0.62, "a": -0.525, "b": -0.271, "c": 0.193}, "volume_above_measured_percent": -5.6, "magnetic_order": "antiferromagnetic"}, {"method": "BLYP", "program": "our DFT code", "values": {"volume": 11.42}, "minus_measured": {"volume": 0.45}, "volume_above_measured_percent": 4.1, "magnetic_order": "ferrimagnetic, undecided", "vCPU_hours": 13, "longest_run": "Our DFT code, BLYP relaxation (28 atoms, 120 k-points, spin-polarised, 6 steps): 6.0 min on 16 vCPUs (Intel Xeon)"}, {"method": "PBE", "program": "our DFT code", "values": {"volume": 10.96}, "minus_measured": {"volume": -0.01}, "volume_above_measured_percent": 0.0, "magnetic_order": "antiferromagnetic", "vCPU_hours": 18, "longest_run": "Our DFT code, PBE single point with band energies (28 atoms, 280 k-points, bands at 240 k-points, spin-polarised): 6.1 min on 16 vCPUs (Intel Xeon)"}, {"method": "PBEsol", "program": "our DFT code", "values": {"volume": 10.33}, "minus_measured": {"volume": -0.64}, "volume_above_measured_percent": -5.8, "magnetic_order": "antiferromagnetic", "vCPU_hours": 19, "longest_run": "Our DFT code, PBEsol relaxation (28 atoms, 144 k-points, spin-polarised, 10 steps): 12 min on 16 vCPUs (Intel Xeon)"}, {"method": "revPBE", "program": "our DFT code", "values": {"volume": 11.3}, "minus_measured": {"volume": 0.33}, "volume_above_measured_percent": 3.0, "magnetic_order": "antiferromagnetic", "vCPU_hours": 16, "longest_run": "Our DFT code, revPBE relaxation (28 atoms, 120 k-points, spin-polarised, 12 steps): 6.6 min on 16 vCPUs (AMD EPYC)"}, {"method": "RPBE", "program": "our DFT code", "values": {"volume": 11.42}, "minus_measured": {"volume": 0.45}, "volume_above_measured_percent": 4.1, "magnetic_order": "antiferromagnetic", "vCPU_hours": 15, "longest_run": "Our DFT code, RPBE relaxation (28 atoms, 120 k-points, spin-polarised, 9 steps): 5.3 min on 16 vCPUs (AMD EPYC)"}], "GGAs with dispersion forces": [{"method": "BEEF-vdW", "program": "VASP 6.6.1", "values": {"volume": 11.29, "a": 10.623, "b": 6.059, "c": 4.911}, "minus_measured": {"volume": 0.32, "a": 0.152, "b": -0.027, "c": 0.093}, "volume_above_measured_percent": 2.9, "magnetic_order": "antiferromagnetic, undecided"}, {"method": "optB86b-vdW", "program": "VASP 6.6.1", "values": {"volume": 10.65}, "minus_measured": {"volume": -0.32}, "volume_above_measured_percent": -2.9, "magnetic_order": "antiferromagnetic"}, {"method": "optB88-vdW", "program": "VASP 6.6.1", "values": {"volume": 10.81}, "minus_measured": {"volume": -0.16}, "volume_above_measured_percent": -1.4, "magnetic_order": "antiferromagnetic"}, {"method": "PBE+D3", "program": "our DFT code", "caution": "Some of these results are doubtful; see the notes after them.", "values": {"volume": 10.88}, "minus_measured": {"volume": -0.09}, "volume_above_measured_percent": -0.8, "magnetic_order": "antiferromagnetic", "vCPU_hours": 27, "longest_run": "Our DFT code, PBE+D3 relaxation (28 atoms, 120 k-points, spin-polarised, 20 steps): 22 min on 16 vCPUs (Intel Xeon)"}, {"method": "rev-vdW-DF2", "program": "VASP 6.6.1", "values": {"volume": 10.67}, "minus_measured": {"volume": -0.3}, "volume_above_measured_percent": -2.7, "magnetic_order": "antiferromagnetic"}, {"method": "revPBE+D3", "program": "our DFT code", "caution": "Some of these results are doubtful; see the notes after them.", "values": {"volume": 10.9}, "minus_measured": {"volume": -0.07}, "volume_above_measured_percent": -0.6, "magnetic_order": "antiferromagnetic", "vCPU_hours": 26, "longest_run": "Our DFT code, revPBE+D3 relaxation (28 atoms, 120 k-points, spin-polarised, 21 steps): 20 min on 16 vCPUs (Intel Xeon)"}, {"method": "rVV10", "program": "VASP 6.6.1", "values": {"volume": 11.03}, "minus_measured": {"volume": 0.06}, "volume_above_measured_percent": 0.6, "magnetic_order": "antiferromagnetic"}, {"method": "vdW-DF-cx", "program": "VASP 6.6.1", "values": {"volume": 10.51}, "minus_measured": {"volume": -0.46}, "volume_above_measured_percent": -4.2, "magnetic_order": "antiferromagnetic"}, {"method": "vdW-DF2", "program": "VASP 6.6.1", "values": {"volume": 11.9}, "minus_measured": {"volume": 0.93}, "volume_above_measured_percent": 8.6, "magnetic_order": "ferrimagnetic", "notes_on_the_results": {"notes": ["Its relaxed structure has space group P-1."]}}, {"method": "vdW-DF3-opt2", "program": "VASP 6.6.1", "values": {"volume": 10.6}, "minus_measured": {"volume": -0.37}, "volume_above_measured_percent": -3.3, "magnetic_order": "antiferromagnetic"}], "meta-GGAs": [{"method": "LAK", "program": "VASP 6.6.1", "values": {"volume": 11.17, "a": 10.576, "b": 6.106, "c": 4.843}, "minus_measured": {"volume": 0.2, "a": 0.105, "b": 0.02, "c": 0.025}, "volume_above_measured_percent": 1.9, "magnetic_order": "antiferromagnetic"}, {"method": "MS2", "program": "VASP 6.6.1", "values": {"volume": 9.4, "a": 9.939, "b": 5.753, "c": 4.601}, "minus_measured": {"volume": -1.57, "a": -0.532, "b": -0.333, "c": -0.217}, "volume_above_measured_percent": -14.3, "magnetic_order": "none"}, {"method": "r²SCAN", "program": "our DFT code", "values": {"volume": 10.85, "a": 10.406, "b": 6.055, "c": 4.821}, "minus_measured": {"volume": -0.12, "a": -0.065, "b": -0.031, "c": 0.003}, "volume_above_measured_percent": -1.1, "magnetic_order": "antiferromagnetic", "vCPU_hours": 15, "longest_run": "Our DFT code, r²SCAN relaxation (28 atoms, 72 k-points, spin-polarised, 9 steps): 9.7 min on 32 vCPUs (AMD EPYC)"}, {"method": "r²SCAN", "program": "VASP 6.6.1", "values": {"volume": 10.86, "a": 10.423, "b": 6.054, "c": 4.82}, "minus_measured": {"volume": -0.11, "a": -0.048, "b": -0.032, "c": 0.002}, "volume_above_measured_percent": -0.9, "magnetic_order": "antiferromagnetic"}, {"method": "r²SCAN+D3", "program": "our DFT code", "caution": "Some of these results are doubtful; see the notes after them.", "values": {"volume": 10.87, "a": 10.349, "b": 6.074, "c": 4.841}, "minus_measured": {"volume": -0.1, "a": -0.122, "b": -0.012, "c": 0.023}, "volume_above_measured_percent": -0.9, "magnetic_order": "antiferromagnetic", "vCPU_hours": 15, "longest_run": "Our DFT code, r²SCAN+D3 relaxation (28 atoms, 72 k-points, spin-polarised, 25 steps): 17 min on 16 vCPUs (Intel Xeon)"}, {"method": "r²SCAN+D4", "program": "our DFT code", "values": {"volume": 10.75, "a": 10.35, "b": 6.041, "c": 4.813}, "minus_measured": {"volume": -0.22, "a": -0.121, "b": -0.045, "c": -0.005}, "volume_above_measured_percent": -2.0, "magnetic_order": "antiferromagnetic", "vCPU_hours": 13, "longest_run": "Our DFT code, r²SCAN+D4 single point (28 atoms, 120 k-points, spin-polarised): 11 min on 16 vCPUs (Intel Xeon)"}, {"method": "r²SCAN+rVV10", "program": "our DFT code", "values": {"volume": 10.73, "a": 10.335, "b": 6.041, "c": 4.813}, "minus_measured": {"volume": -0.24, "a": -0.136, "b": -0.045, "c": -0.005}, "volume_above_measured_percent": -2.1, "magnetic_order": "antiferromagnetic", "vCPU_hours": 35, "longest_run": "Our DFT code, r²SCAN+rVV10 relaxation (28 atoms, 72 k-points, spin-polarised, 12 steps): 30 min on 32 vCPUs (AMD EPYC)"}], "functionals with a Hubbard U": [{"method": "PBE+U", "program": "our DFT code", "values": {"volume": 11.47, "a": 10.674, "b": 6.162, "c": 4.883}, "minus_measured": {"volume": 0.5, "a": 0.203, "b": 0.076, "c": 0.065}, "volume_above_measured_percent": 4.6, "magnetic_order": "antiferromagnetic", "vCPU_hours": 5.6, "longest_run": "Our DFT code, PBE+U single point (28 atoms, 36 k-points, spin-polarised): 4.5 min on 4 vCPUs (AMD EPYC)"}, {"method": "r²SCAN+U", "program": "our DFT code", "values": {"volume": 11.06, "a": 10.502, "b": 6.102, "c": 4.832}, "minus_measured": {"volume": 0.09, "a": 0.031, "b": 0.016, "c": 0.014}, "volume_above_measured_percent": 0.9, "magnetic_order": "antiferromagnetic", "vCPU_hours": 8.0, "longest_run": "Our DFT code, r²SCAN+U relaxation (28 atoms, 36 k-points, spin-polarised, 7 steps): 5.7 min on 16 vCPUs (Intel Xeon)"}], "hybrid functionals": [{"method": "B3LYP", "program": "our DFT code", "values": {"volume": 11.29, "a": 10.623, "b": 6.119, "c": 4.862}, "minus_measured": {"volume": 0.32, "a": 0.152, "b": 0.033, "c": 0.044}, "volume_above_measured_percent": 2.9, "magnetic_order": "antiferromagnetic", "vCPU_hours": 62, "longest_run": "Our DFT code, B3LYP relaxation (28 atoms, 32 k-points, spin-polarised, 7 steps): 53 min on 16 vCPUs (AMD EPYC)"}, {"method": "HSE06", "program": "our DFT code", "values": {"volume": 10.99, "a": 10.497, "b": 6.081, "c": 4.822}, "minus_measured": {"volume": 0.02, "a": 0.026, "b": -0.005, "c": 0.004}, "volume_above_measured_percent": 0.2, "magnetic_order": "antiferromagnetic", "vCPU_hours": 47, "longest_run": "Our DFT code, HSE06 relaxation (28 atoms, 32 k-points, spin-polarised, 6 steps): 39 min on 16 vCPUs (AMD EPYC)"}, {"method": "HSE06+D3", "program": "our DFT code", "caution": "Some of these results are doubtful; see the notes after them.", "values": {"volume": 10.73, "a": 10.365, "b": 6.044, "c": 4.795}, "minus_measured": {"volume": -0.24, "a": -0.106, "b": -0.042, "c": -0.023}, "volume_above_measured_percent": -2.2, "magnetic_order": "antiferromagnetic", "vCPU_hours": 86, "longest_run": "Our DFT code, HSE06+D3 relaxation (28 atoms, 32 k-points, spin-polarised, 6 steps): 71 min on 16 vCPUs (AMD EPYC)"}, {"method": "HSEsol", "program": "our DFT code", "values": {"volume": 10.66, "a": 10.357, "b": 6.026, "c": 4.783}, "minus_measured": {"volume": -0.31, "a": -0.114, "b": -0.06, "c": -0.035}, "volume_above_measured_percent": -2.8, "magnetic_order": "antiferromagnetic", "vCPU_hours": 64, "longest_run": "Our DFT code, HSEsol relaxation (28 atoms, 32 k-points, spin-polarised, 7 steps): 64 min on 16 vCPUs (AMD EPYC)"}, {"method": "PBE0", "program": "our DFT code", "values": {"volume": 10.98, "a": 10.492, "b": 6.08, "c": 4.821}, "minus_measured": {"volume": 0.01, "a": 0.021, "b": -0.006, "c": 0.003}, "volume_above_measured_percent": 0.2, "magnetic_order": "antiferromagnetic, undecided", "vCPU_hours": 72, "longest_run": "Our DFT code, PBE0 single point (28 atoms, 32 k-points, spin-polarised): 65 min on 16 vCPUs (Intel Xeon)"}, {"method": "r²SCAN0", "program": "our DFT code", "values": {"volume": 10.81, "a": 10.411, "b": 6.057, "c": 4.801}, "minus_measured": {"volume": -0.16, "a": -0.06, "b": -0.029, "c": -0.017}, "volume_above_measured_percent": -1.4, "magnetic_order": "antiferromagnetic", "vCPU_hours": 64, "longest_run": "Our DFT code, r²SCAN0 relaxation (28 atoms, 32 k-points, spin-polarised, 5 steps): 49 min on 16 vCPUs (AMD EPYC)"}, {"method": "r²SCANh", "program": "our DFT code", "values": {"volume": 10.85, "a": 10.422, "b": 6.058, "c": 4.81}, "minus_measured": {"volume": -0.12, "a": -0.049, "b": -0.028, "c": -0.008}, "volume_above_measured_percent": -1.1, "magnetic_order": "antiferromagnetic", "vCPU_hours": 38, "longest_run": "Our DFT code, r²SCANh relaxation (28 atoms, 32 k-points, spin-polarised, 4 steps): 19 min on 16 vCPUs (AMD EPYC)"}]}, "without_a_value": [{"methods": ["SCAN in VASP"], "why": "Our set-up doesn't run it."}, {"methods": ["revTPSS in VASP"], "why": "It gave no result. It was stopped before it finished."}, {"methods": ["OFR2 in VASP"], "why": "Our set-up doesn't run it."}], "notes_on_the_results": {"notes_on_several_methods": [{"methods": ["BLYP", "PBE", "PBEsol", "revPBE", "RPBE", "optB86b-vdW", "optB88-vdW", "PBE+D3", "rev-vdW-DF2", "revPBE+D3", "rVV10", "vdW-DF-cx", "vdW-DF3-opt2"], "note": "Its relaxed structure has space group Pmc2_1."}, {"methods": ["PBE+D3", "revPBE+D3", "r²SCAN+D3", "HSE06+D3"], "note": "D3's coefficients change steeply with this crystal's size, which may have given it a false cell, energy, modulus or magnetic order."}]}}